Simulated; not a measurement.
{"formula": "Pb5(PO4)3Cl", "space_group": "P6_3/m", "property": "cell", "units": {"volume": "Å³ per atom", "a": "Å", "c": "Å"}, "notes": ["The measured volume is a single paper's, mostly at room temperature, and other papers' can differ from it by 1 or 2%.", "A calculated cell leaves out zero-point and thermal expansion, unless its method names them.", "The starting structure is a measured one from the Crystallography Open Database, with 42 atoms in the primitive cell.", "A method without structure_from relaxed the crystal itself. Its time sums all of its runs on this crystal, with any search of magnetic orders. A method with structure_from starts from that ground state, whose runs its time leaves out, and so does one with relaxed_again_from, which then relaxes the crystal by its own method. Runs on elements and free atoms, which many crystals share, are mostly left out too. Machines differ, so like runs' times can differ severalfold. K-points are counted before symmetry."], "measured": [{"quantity": "volume", "value": 15.14, "conditions": "at an unlisted temperature", "source": "Mills et al., American Mineralogist 97, 415, 2012; COD 9016900"}, {"quantity": "a", "value": 10.002, "conditions": "at an unlisted temperature", "source": "Mills et al., American Mineralogist 97, 415, 2012; COD 9016900"}, {"quantity": "c", "value": 7.341, "conditions": "at an unlisted temperature", "source": "Mills et al., American Mineralogist 97, 415, 2012; COD 9016900"}], "calculated": {"the local density approximation": [{"method": "LDA", "program": "dft", "values": {"volume": 14.34, "a": 9.838, "c": 7.188}, "minus_measured": {"volume": -0.8, "a": -0.164, "c": -0.153}, "volume_above_measured_percent": -5.3, "vCPU_hours": 0.41, "longest_run": "LDA relaxation (42 atoms, 36 k-points, 9 steps): 25 s on 16 vCPUs (Intel Xeon)"}], "GGAs": [{"method": "BLYP", "program": "dft", "values": {"volume": 16.59, "a": 10.391, "c": 7.452}, "minus_measured": {"volume": 1.45, "a": 0.389, "c": 0.111}, "volume_above_measured_percent": 9.6, "vCPU_hours": 0.34, "longest_run": "BLYP single point with band energies (42 atoms, 3×3×3 k-mesh, bands at 29 k-points): 18 s on 16 vCPUs (Intel Xeon)"}, {"method": "PBE", "program": "dft", "values": {"volume": 15.88, "a": 10.215, "c": 7.382}, "minus_measured": {"volume": 0.74, "a": 0.213, "c": 0.041}, "volume_above_measured_percent": 4.9, "vCPU_hours": 0.32, "longest_run": "PBE relaxation (42 atoms, 36 k-points, 9 steps): 20 s on 16 vCPUs (AMD EPYC)"}, {"method": "PBEsol", "program": "dft", "values": {"volume": 14.97, "a": 9.99, "c": 7.276}, "minus_measured": {"volume": -0.17, "a": -0.012, "c": -0.065}, "volume_above_measured_percent": -1.1, "vCPU_hours": 0.37, "longest_run": "PBEsol relaxation (42 atoms, 36 k-points, 8 steps): 33 s on 16 vCPUs (Intel Xeon)"}, {"method": "revPBE", "program": "dft", "values": {"volume": 16.61, "a": 10.379, "c": 7.478}, "minus_measured": {"volume": 1.47, "a": 0.377, "c": 0.137}, "volume_above_measured_percent": 9.7, "vCPU_hours": 0.3, "longest_run": "revPBE relaxation (42 atoms, 36 k-points, 9 steps): 19 s on 16 vCPUs (Intel Xeon)"}, {"method": "RPBE", "program": "dft", "values": {"volume": 16.88, "a": 10.432, "c": 7.522}, "minus_measured": {"volume": 1.74, "a": 0.43, "c": 0.181}, "volume_above_measured_percent": 11.5, "vCPU_hours": 0.34, "longest_run": "RPBE single point with band energies (42 atoms, 3×3×3 k-mesh, bands at 29 k-points): 22 s on 16 vCPUs (Intel Xeon)"}], "GGAs with dispersion forces": [{"method": "PBE+D3", "program": "dft", "values": {"volume": 15.26, "a": 10.054, "c": 7.322}, "minus_measured": {"volume": 0.12, "a": 0.052, "c": -0.019}, "volume_above_measured_percent": 0.8, "vCPU_hours": 0.31, "longest_run": "PBE+D3 relaxation (42 atoms, 36 k-points, 7 steps): 20 s on 16 vCPUs (Intel Xeon)"}, {"method": "revPBE+D3", "program": "dft", "values": {"volume": 15.3, "a": 10.058, "c": 7.335}, "minus_measured": {"volume": 0.16, "a": 0.056, "c": -0.006}, "volume_above_measured_percent": 1.0, "vCPU_hours": 0.34, "longest_run": "revPBE+D3 relaxation (42 atoms, 36 k-points, 7 steps): 21 s on 16 vCPUs (Intel Xeon)"}], "meta-GGAs": [{"method": "r²SCAN", "program": "dft", "values": {"volume": 15.2, "a": 10.041, "c": 7.312}, "minus_measured": {"volume": 0.06, "a": 0.039, "c": -0.029}, "volume_above_measured_percent": 0.4, "vCPU_hours": 0.46, "longest_run": "r²SCAN single point (42 atoms, 36 k-points, spin-polarised): 25 s on 16 vCPUs (AMD EPYC)"}, {"method": "r²SCAN+D3", "program": "dft", "values": {"volume": 14.95, "a": 9.975, "c": 7.285}, "minus_measured": {"volume": -0.19, "a": -0.027, "c": -0.056}, "volume_above_measured_percent": -1.3, "vCPU_hours": 0.4, "longest_run": "r²SCAN+D3 relaxation (42 atoms, 36 k-points, 8 steps): 23 s on 16 vCPUs (AMD EPYC)"}, {"method": "r²SCAN+D4", "program": "dft", "values": {"volume": 15.16, "a": 10.026, "c": 7.317}, "minus_measured": {"volume": 0.02, "a": 0.024, "c": -0.024}, "volume_above_measured_percent": 0.1, "vCPU_hours": 0.58, "longest_run": "r²SCAN+D4 single point with band energies (42 atoms, 36 k-points, bands at 29 k-points): 33 s on 16 vCPUs (Intel Xeon)"}, {"method": "r²SCAN+rVV10", "program": "dft", "values": {"volume": 14.88, "a": 9.957, "c": 7.282}, "minus_measured": {"volume": -0.26, "a": -0.045, "c": -0.059}, "volume_above_measured_percent": -1.7, "vCPU_hours": 0.5, "longest_run": "r²SCAN+rVV10 single point with band energies (42 atoms, 36 k-points, bands at 49 k-points): 28 s on 16 vCPUs (Intel Xeon)"}], "hybrid functionals": [{"method": "B3LYP", "program": "dft", "values": {"volume": 16.05, "a": 10.262, "c": 7.389}, "minus_measured": {"volume": 0.91, "a": 0.26, "c": 0.048}, "volume_above_measured_percent": 6.0, "vCPU_hours": 1.6, "longest_run": "B3LYP relaxation (42 atoms, 12 k-points, 8 steps): 2.8 min on 16 vCPUs (AMD EPYC)"}, {"method": "HSE06", "program": "dft", "values": {"volume": 15.49, "a": 10.118, "c": 7.337}, "minus_measured": {"volume": 0.35, "a": 0.116, "c": -0.004}, "volume_above_measured_percent": 2.3, "vCPU_hours": 1.2, "longest_run": "HSE06 relaxation (42 atoms, 12 k-points, 6 steps): 97 s on 16 vCPUs (AMD EPYC)"}, {"method": "HSE06+D3", "program": "dft", "values": {"volume": 14.81, "a": 9.948, "c": 7.257}, "minus_measured": {"volume": -0.33, "a": -0.054, "c": -0.084}, "volume_above_measured_percent": -2.2, "vCPU_hours": 1.0, "longest_run": "HSE06+D3 relaxation (42 atoms, 12 k-points, 7 steps): 85 s on 16 vCPUs (AMD EPYC)"}, {"method": "HSEsol", "program": "dft", "values": {"volume": 14.83, "a": 9.962, "c": 7.25}, "minus_measured": {"volume": -0.31, "a": -0.04, "c": -0.091}, "volume_above_measured_percent": -2.0, "vCPU_hours": 4.9, "longest_run": "HSEsol relaxation (42 atoms, 12 k-points, 9 steps): 14 min on 16 vCPUs (Intel Xeon)"}, {"method": "PBE0", "program": "dft", "values": {"volume": 15.45, "a": 10.109, "c": 7.332}, "minus_measured": {"volume": 0.31, "a": 0.107, "c": -0.009}, "volume_above_measured_percent": 2.0, "vCPU_hours": 1.5, "longest_run": "PBE0 relaxation (42 atoms, 12 k-points, 6 steps): 2.5 min on 16 vCPUs (AMD EPYC)"}, {"method": "r²SCAN0", "program": "dft", "values": {"volume": 15.07, "a": 10.011, "c": 7.293}, "minus_measured": {"volume": -0.07, "a": 0.009, "c": -0.048}, "volume_above_measured_percent": -0.5, "vCPU_hours": 2.0, "longest_run": "r²SCAN0 relaxation (42 atoms, 12 k-points, 8 steps): 4.2 min on 16 vCPUs (Intel Xeon)"}, {"method": "r²SCANh", "program": "dft", "values": {"volume": 15.15, "a": 10.031, "c": 7.303}, "minus_measured": {"volume": 0.01, "a": 0.029, "c": -0.038}, "volume_above_measured_percent": 0.1, "vCPU_hours": 1.2, "longest_run": "r²SCANh relaxation (42 atoms, 12 k-points, 5 steps): 96 s on 16 vCPUs (Intel Xeon)"}]}}